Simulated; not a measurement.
{"formula": "Li2CO3", "space_group": "C2/c", "property": "permittivity and refractive index", "units": {}, "notes": ["An index that is measured with visible or near-infrared light lies above its long-wavelength limit, and the more so the nearer the light is to the gap.", "The starting structure is a measured one from the Crystallography Open Database, with 12 atoms in the primitive cell.", "A method without structure_from relaxed the crystal itself. Its time sums all of its runs on this crystal, with any search of magnetic orders. A method with structure_from starts from that ground state, whose runs its time leaves out, and so does one with relaxed_again_from, which then relaxes the crystal by its own method. Runs on elements and free atoms, which many crystals share, are mostly left out too. Machines differ, so like runs' times can differ severalfold. K-points are counted before symmetry."], "notes_on_several_methods": [{"methods": ["B3LYP, of the electrons alone, at long wavelengths", "HSE06+D3, of the electrons alone, at long wavelengths", "HSE06, of the electrons alone, at long wavelengths", "HSEsol, of the electrons alone, at long wavelengths", "PBE0, of the electrons alone, at long wavelengths", "r²SCAN0, of the electrons alone, at long wavelengths", "r²SCANh, of the electrons alone, at long wavelengths"], "note": "The force constants come from a coarser k-mesh than usual, and are corrected by the change that r²SCAN shows between the two."}], "measured": [{"quantity": "refractive index along b", "value": 1.567, "conditions": "for visible light polarised along b, on a natural crystal", "source": "quoted by the Handbook of Mineralogy", "remark": "In this crystal's measurements, a, b and c should be those of about 8.35, 4.97 and 6.19 Å. They haven't been renamed to suit the calculated cell, which may name its axes otherwise, as may the papers."}], "calculated": {"the local density approximation": [{"method": "LDA, of the electrons alone, at long wavelengths", "program": "our DFT code", "structure_from": "LDA", "calculation": "the dielectric response", "qualified_as": {"refractive index": "not at the measured wavelength"}, "values": {"refractive index": 1.59}, "details": {"refractive index": "a mean over directions, with 1.62 along a, 1.64 across it in the plane of a and b, and 1.5 normal to that of the calculated C2/c cell"}, "vCPU_hours": 0.24, "longest_run": "Our DFT code, LDA DFPT Γ-point phonons, permittivity and Born charges with their ground state (12 atoms, 80 k-points): 53 s on 16 vCPUs (AMD EPYC)"}], "GGAs": [{"method": "BLYP, of the electrons alone, at long wavelengths", "program": "our DFT code", "structure_from": "BLYP", "calculation": "the dielectric response", "qualified_as": {"refractive index": "not at the measured wavelength"}, "values": {"refractive index": 1.53}, "details": {"refractive index": "a mean over directions, with 1.57 along a, 1.58 across it in the plane of a and b, and 1.44 normal to that of the calculated C2/c cell"}, "vCPU_hours": 0.12, "longest_run": "Our DFT code, BLYP DFPT Γ-point phonons, permittivity and Born charges with their ground state (12 atoms, 75 k-points): 28 s on 16 vCPUs (AMD EPYC)"}, {"method": "PBE, of the electrons alone, at long wavelengths", "program": "our DFT code", "structure_from": "PBE", "calculation": "the dielectric response", "qualified_as": {"refractive index": "not at the measured wavelength"}, "values": {"refractive index": 1.54}, "details": {"refractive index": "a mean over directions, with 1.58 along a, 1.59 across it in the plane of a and b, and 1.45 normal to that of the calculated C2/c cell"}, "vCPU_hours": 0.084, "longest_run": "Our DFT code, PBE DFPT Γ-point phonons, permittivity and Born charges with their ground state (12 atoms, 72 k-points): 19 s on 16 vCPUs (AMD EPYC)"}, {"method": "PBEsol, of the electrons alone, at long wavelengths", "program": "our DFT code", "structure_from": "PBEsol", "calculation": "the dielectric response", "qualified_as": {"refractive index": "not at the measured wavelength"}, "values": {"refractive index": 1.56}, "details": {"refractive index": "a mean over directions, with 1.6 along a, 1.61 across it in the plane of a and b, and 1.47 normal to that of the calculated C2/c cell"}, "vCPU_hours": 0.093, "longest_run": "Our DFT code, PBEsol DFPT Γ-point phonons, permittivity and Born charges with their ground state (12 atoms, 72 k-points): 21 s on 16 vCPUs (AMD EPYC)"}, {"method": "revPBE, of the electrons alone, at long wavelengths", "program": "our DFT code", "structure_from": "revPBE", "calculation": "the dielectric response", "qualified_as": {"refractive index": "not at the measured wavelength"}, "values": {"refractive index": 1.52}, "details": {"refractive index": "a mean over directions, with 1.55 along a, 1.57 across it in the plane of a and b, and 1.43 normal to that of the calculated C2/c cell"}, "vCPU_hours": 0.16, "longest_run": "Our DFT code, revPBE DFPT Γ-point phonons, permittivity and Born charges with their ground state (12 atoms, 75 k-points): 36 s on 16 vCPUs (Intel Xeon)"}, {"method": "RPBE, of the electrons alone, at long wavelengths", "program": "our DFT code", "structure_from": "RPBE", "calculation": "the dielectric response", "qualified_as": {"refractive index": "not at the measured wavelength"}, "values": {"refractive index": 1.52}, "details": {"refractive index": "a mean over directions, with 1.55 along a, 1.56 across it in the plane of a and b, and 1.43 normal to that of the calculated C2/c cell"}, "vCPU_hours": 0.093, "longest_run": "Our DFT code, RPBE DFPT Γ-point phonons, permittivity and Born charges with their ground state (12 atoms, 75 k-points): 21 s on 16 vCPUs (AMD EPYC)"}], "GGAs with dispersion forces": [{"method": "PBE+D3, of the electrons alone, at long wavelengths", "program": "our DFT code", "structure_from": "PBE+D3", "calculation": "the dielectric response", "qualified_as": {"refractive index": "not at the measured wavelength"}, "values": {"refractive index": 1.56}, "details": {"refractive index": "a mean over directions, with 1.59 along a, 1.61 across it in the plane of a and b, and 1.47 normal to that of the calculated C2/c cell"}, "vCPU_hours": 0.31, "longest_run": "Our DFT code, PBE+D3 DFPT Γ-point phonons, permittivity and Born charges with their ground state (12 atoms, 72 k-points): 70 s on 16 vCPUs (Intel Xeon)"}, {"method": "revPBE+D3, of the electrons alone, at long wavelengths", "program": "our DFT code", "structure_from": "revPBE+D3", "calculation": "the dielectric response", "qualified_as": {"refractive index": "not at the measured wavelength"}, "values": {"refractive index": 1.55}, "details": {"refractive index": "a mean over directions, with 1.59 along a, 1.6 across it in the plane of a and b, and 1.46 normal to that of the calculated C2/c cell"}, "vCPU_hours": 0.14, "longest_run": "Our DFT code, revPBE+D3 DFPT Γ-point phonons, permittivity and Born charges with their ground state (12 atoms, 72 k-points): 32 s on 16 vCPUs (AMD EPYC)"}], "meta-GGAs": [{"method": "r²SCAN+D3, of the electrons alone, at long wavelengths", "program": "our DFT code", "structure_from": "r²SCAN+D3", "calculation": "the dielectric response", "qualified_as": {"refractive index": "not at the measured wavelength"}, "values": {"refractive index": 1.54}, "details": {"refractive index": "a mean over directions, with 1.57 along a, 1.58 across it in the plane of a and b, and 1.45 normal to that of the calculated C2/c cell"}, "vCPU_hours": 0.44, "longest_run": "Our DFT code, r²SCAN+D3 DFPT Γ-point phonons, permittivity and Born charges with their ground state (12 atoms, 72 k-points): 1.7 min on 16 vCPUs (Intel Xeon)"}, {"method": "r²SCAN, of the electrons alone, at long wavelengths", "program": "our DFT code", "structure_from": "r²SCAN", "calculation": "the dielectric response", "qualified_as": {"refractive index": "not at the measured wavelength"}, "values": {"refractive index": 1.53}, "details": {"refractive index": "a mean over directions, with 1.56 along a, 1.57 across it in the plane of a and b, and 1.45 normal to that of the calculated C2/c cell"}, "vCPU_hours": 0.39, "longest_run": "Our DFT code, r²SCAN DFPT Γ-point phonons, permittivity and Born charges with their ground state (12 atoms, 72 k-points): 87 s on 16 vCPUs (AMD EPYC)"}, {"method": "r²SCAN, of the electrons alone, at long wavelengths", "program": "VASP 6.6.1", "structure_from": "r²SCAN", "calculation": "the dielectric response", "qualified_as": {"refractive index": "not at the measured wavelength"}, "notes": ["VASP calculated the response to a field from finite fields, and the vibrations at Γ from displacements in r²SCAN, for the crystal as our DFT code relaxed it."], "values": {"refractive index": 1.53}, "details": {"refractive index": "a mean over directions, with 1.56 along a, 1.57 across it in the plane of a and b, and 1.45 normal to that of the calculated C2/c cell"}}, {"method": "r²SCAN, of the electrons alone, at long wavelengths", "program": "our DFT code", "structure_from": "r²SCAN+rVV10", "calculation": "the dielectric response", "qualified_as": {"refractive index": "not at the measured wavelength"}, "values": {"refractive index": 1.53}, "details": {"refractive index": "a mean over directions, with 1.57 along a, 1.58 across it in the plane of a and b, and 1.45 normal to that of the calculated C2/c cell"}, "vCPU_hours": 7.6, "longest_run": "Our DFT code, r²SCAN+rVV10 finite-difference Γ-point phonons with their ground state (12 atoms, 72 k-points): 28 min on 16 vCPUs (Intel Xeon)"}, {"method": "r²SCAN, of the electrons alone, at long wavelengths", "program": "our DFT code", "structure_from": "r²SCAN+D4", "calculation": "the dielectric response", "qualified_as": {"refractive index": "not at the measured wavelength"}, "values": {"refractive index": 1.53}, "details": {"refractive index": "a mean over directions, with 1.56 along a, 1.58 across it in the plane of a and b, and 1.45 normal to that of the calculated C2/c cell"}, "vCPU_hours": 1.0, "longest_run": "Our DFT code, r²SCAN+D4 finite-difference Γ-point phonons with their ground state (12 atoms, 72 k-points): 3.6 min on 16 vCPUs (Intel Xeon)"}], "hybrid functionals": [{"method": "B3LYP, of the electrons alone, at long wavelengths", "program": "our DFT code", "structure_from": "B3LYP", "calculation": "the dielectric response", "qualified_as": {"refractive index": "not at the measured wavelength"}, "values": {"refractive index": 1.5}, "details": {"refractive index": "a mean over directions, with 1.53 along a, 1.55 across it in the plane of a and b, and 1.43 normal to that of the calculated C2/c cell"}, "vCPU_hours": 7.9, "longest_run": "Our DFT code, B3LYP DFPT Γ-point phonons with their ground state (12 atoms, 60 k-points): 26 min on 16 vCPUs (Intel Xeon)"}, {"method": "HSE06+D3, of the electrons alone, at long wavelengths", "program": "our DFT code", "structure_from": "HSE06+D3", "calculation": "the dielectric response", "qualified_as": {"refractive index": "not at the measured wavelength"}, "values": {"refractive index": 1.52}, "details": {"refractive index": "a mean over directions, with 1.55 along a, 1.57 across it in the plane of a and b, and 1.44 normal to that of the calculated C2/c cell"}, "vCPU_hours": 9.0, "longest_run": "Our DFT code, HSE06 DFPT permittivity and Born charges with their ground state (12 atoms, 24 k-points, 64-point k-mesh for the field's response in a reduced basis, 3×3×3 k-mesh for the exact exchange in that response): 24 min on 16 vCPUs (Intel Xeon)"}, {"method": "HSE06, of the electrons alone, at long wavelengths", "program": "our DFT code", "structure_from": "HSE06", "calculation": "the dielectric response", "qualified_as": {"refractive index": "not at the measured wavelength"}, "values": {"refractive index": 1.51}, "details": {"refractive index": "a mean over directions, with 1.54 along a, 1.55 across it in the plane of a and b, and 1.43 normal to that of the calculated C2/c cell"}, "vCPU_hours": 11, "longest_run": "Our DFT code, HSE06 DFPT permittivity and Born charges with their ground state (12 atoms, 24 k-points, 64-point k-mesh for the field's response in a reduced basis, 3×3×3 k-mesh for the exact exchange in that response): 16 min on 32 vCPUs (Intel Xeon)"}, {"method": "HSEsol, of the electrons alone, at long wavelengths", "program": "our DFT code", "structure_from": "HSEsol", "calculation": "the dielectric response", "qualified_as": {"refractive index": "not at the measured wavelength"}, "values": {"refractive index": 1.52}, "details": {"refractive index": "a mean over directions, with 1.55 along a, 1.56 across it in the plane of a and b, and 1.44 normal to that of the calculated C2/c cell"}, "vCPU_hours": 9.7, "longest_run": "Our DFT code, HSEsol DFPT permittivity and Born charges with their ground state (12 atoms, 24 k-points, 64-point k-mesh for the field's response in a reduced basis, 3×3×3 k-mesh for the exact exchange in that response): 13 min on 32 vCPUs (Intel Xeon)"}, {"method": "PBE0, of the electrons alone, at long wavelengths", "program": "our DFT code", "structure_from": "PBE0", "calculation": "the dielectric response", "qualified_as": {"refractive index": "not at the measured wavelength"}, "values": {"refractive index": 1.51}, "details": {"refractive index": "a mean over directions, with 1.54 along a, 1.55 across it in the plane of a and b, and 1.43 normal to that of the calculated C2/c cell"}, "vCPU_hours": 2.8, "longest_run": "Our DFT code, PBE0 DFPT Γ-point phonons with their ground state (12 atoms, 60 k-points): 7.5 min on 16 vCPUs (AMD EPYC)"}, {"method": "r²SCAN0, of the electrons alone, at long wavelengths", "program": "our DFT code", "structure_from": "r²SCAN0", "calculation": "the dielectric response", "qualified_as": {"refractive index": "not at the measured wavelength"}, "values": {"refractive index": 1.5}, "details": {"refractive index": "a mean over directions, with 1.53 along a, 1.54 across it in the plane of a and b, and 1.43 normal to that of the calculated C2/c cell"}, "vCPU_hours": 4.4, "longest_run": "Our DFT code, r²SCAN0 DFPT Γ-point phonons with their ground state (12 atoms, 60 k-points): 13 min on 16 vCPUs (Intel Xeon)"}, {"method": "r²SCANh, of the electrons alone, at long wavelengths", "program": "our DFT code", "structure_from": "r²SCANh", "calculation": "the dielectric response", "qualified_as": {"refractive index": "not at the measured wavelength"}, "values": {"refractive index": 1.52}, "details": {"refractive index": "a mean over directions, with 1.55 along a, 1.56 across it in the plane of a and b, and 1.44 normal to that of the calculated C2/c cell"}, "vCPU_hours": 3.1, "longest_run": "Our DFT code, r²SCANh DFPT Γ-point phonons with their ground state (12 atoms, 60 k-points): 6.9 min on 16 vCPUs (AMD EPYC)"}]}}